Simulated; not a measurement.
{"formula": "CoS2", "space_group": "Pa-3", "property": "heat capacity and entropy", "units": {"heat capacity": "J/(K·mol of atoms)", "standard entropy": "J/(K·mol of atoms)"}, "notes": ["A measured heat capacity is at constant pressure, and so tends to lie above one at constant volume. It also includes any share of the spins and of the conduction electrons.", "A measured entropy includes any share of the spins and of the conduction electrons, and what expansion adds, which a value at a fixed volume leaves out.", "The starting structure is a measured one from the Crystallography Open Database, with 12 atoms in the primitive cell.", "Each ground state has the lowest of a few collinear magnetic orders, which needn't be the real crystal's.", "A method without structure_from relaxed the crystal itself. Its time sums all of its runs on this crystal, with any search of magnetic orders. A method with structure_from starts from that ground state, whose runs its time leaves out, and so does one with relaxed_again_from, which then relaxes the crystal by its own method. Runs on elements and free atoms, which many crystals share, are mostly left out too. Machines differ, so like runs' times can differ severalfold. K-points are counted before symmetry."], "measured": [{"quantity": "heat capacity", "value": 22.75, "conditions": "at 298 K", "source": "assessed by Robie and Hemingway, U.S. Geological Survey Bulletin 2131, 1995"}, {"quantity": "standard entropy", "value": 24.93, "conditions": "at 298 K", "source": "assessed by Robie and Hemingway, U.S. Geological Survey Bulletin 2131, 1995"}], "calculated": {"learned potentials": [{"method": "PET-OMat, quasi-harmonic to first order, at constant pressure, on a structure that the potential relaxed and DFT didn't, at 300 K", "program": "the learned potential PET-OMat", "relaxed_again_from": "r²SCAN", "calculation": "quasi-harmonic phonons in a learned potential", "notes": ["The ground state's runs didn't search the filling of the open d or f shell, so a state of lower energy, perhaps with a gap, may have been missed."], "values": {"heat capacity": 22.4}, "minus_measured": {"heat capacity": -0.4}, "vCPU_hours": 0.11, "longest_run": "The learned potential PET-OMat, relaxation, and quasi-harmonic phonons in supercells (12-atom unit cell): 87 s on 4 vCPUs (AMD EPYC)"}], "meta-GGAs": [{"method": "r²SCAN, quasi-harmonic to first order, at constant pressure, with the electrons' part, if any, at 300 K", "program": "The DFT code; the learned potential PET-OMat", "structure_from": "r²SCAN", "calculation": "quasi-harmonic phonons", "magnetic_order_of_its_ground_state": "ferromagnetic", "notes": ["Learned potentials only chose its wavevectors and screened its stability.", "The ground state's runs didn't search the filling of the open d or f shell, so a state of lower energy, perhaps with a gap, may have been missed."], "values": {"heat capacity": 22.2}, "minus_measured": {"heat capacity": -0.6}, "vCPU_hours": 4.0, "longest_run": "r²SCAN single point (24 atoms, 72 k-points, spin-polarised): 97 s on 16 vCPUs (AMD EPYC)"}]}, "without_a_value": [{"methods": ["quasi-harmonic phonons (functional: PBEsol), on r²SCAN"], "why": "It ran, and gave no value of this that we count. Its report says: The expansion isn't settled, since in at least one of its runs a moment ended 0.4 μB from its value in the relaxed crystal, because either the moments are delicate or that run settled in another magnetic state."}, {"methods": ["quasi-harmonic phonons in a learned potential (potential: PET-MAD), on r²SCAN"], "why": "Our set-up doesn't run it: PET-MAD learned from calculations without spin."}, {"methods": ["quasi-harmonic phonons in a learned potential (potential: PET-OMAD), on r²SCAN"], "why": "Our set-up doesn't run it: PET-OMAD learned from calculations without spin."}]}